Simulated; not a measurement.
{"formula": "Pb2MnO4", "space_group": "P-42_1c", "property": "cell", "units": {"volume": "Å³ per atom", "a": "Å", "c": "Å"}, "notes": ["The measured volume is a single paper's, mostly at room temperature, and other papers' can differ from it by 1 or 2%.", "A calculated cell leaves out zero-point and thermal expansion, unless its method names them.", "The starting structure is a measured one from the Crystallography Open Database, with 56 atoms in the primitive cell.", "The ground states with a U are in r²SCAN+U (U = 1.7 eV on Mn) and PBE+U (U = 3.9 eV on Mn).", "Each ground state has the lowest of a few collinear magnetic orders, which needn't be the real crystal's.", "A method without structure_from relaxed the crystal itself. Its time sums all of its runs on this crystal, with any search of magnetic orders. A method with structure_from starts from that ground state, whose runs its time leaves out, and so does one with relaxed_again_from, which then relaxes the crystal by its own method. Runs on elements and free atoms, which many crystals share, are mostly left out too. Machines differ, so like runs' times can differ severalfold. K-points are counted before symmetry."], "measured": [{"quantity": "volume", "value": 14.98, "conditions": "at an unlisted temperature", "source": "Teichert and Müller-Buschbaum, Zeitschrift für anorganische und allgemeine Chemie, 1991; COD 2002499"}, {"quantity": "a", "value": 12.773, "conditions": "at an unlisted temperature", "source": "Teichert and Müller-Buschbaum, Zeitschrift für anorganische und allgemeine Chemie, 1991; COD 2002499"}, {"quantity": "c", "value": 5.142, "conditions": "at an unlisted temperature", "source": "Teichert and Müller-Buschbaum, Zeitschrift für anorganische und allgemeine Chemie, 1991; COD 2002499"}], "calculated": {"the local density approximation": [{"method": "LDA", "program": "our DFT code", "values": {"volume": 14.26, "a": 12.561, "c": 5.061}, "minus_measured": {"volume": -0.72, "a": -0.212, "c": -0.081}, "volume_above_measured_percent": -4.8, "magnetic_order": "antiferromagnetic", "vCPU_hours": 14, "longest_run": "Our DFT code, LDA single point with band energies (56 atoms, 72 k-points, bands at 52 k-points, spin-polarised): 5.4 min on 16 vCPUs (Intel Xeon)"}], "GGAs": [{"method": "AM05", "program": "VASP 6.6.1", "values": {"volume": 15.14, "a": 12.852, "c": 5.132}, "minus_measured": {"volume": 0.16, "a": 0.079, "c": -0.01}, "volume_above_measured_percent": 1.0, "magnetic_order": "antiferromagnetic"}, {"method": "BLYP", "program": "our DFT code", "values": {"volume": 16.81, "a": 13.356, "c": 5.277}, "minus_measured": {"volume": 1.83, "a": 0.583, "c": 0.135}, "volume_above_measured_percent": 12.2, "magnetic_order": "antiferromagnetic", "vCPU_hours": 7.3, "longest_run": "Our DFT code, BLYP single point (56 atoms, 12 k-points, spin-polarised): 5.9 min on 4 vCPUs (Intel Xeon)"}, {"method": "PBE", "program": "VASP 6.6.1", "values": {"volume": 15.85, "a": 13.062, "c": 5.203}, "minus_measured": {"volume": 0.87, "a": 0.289, "c": 0.061}, "volume_above_measured_percent": 5.8, "magnetic_order": "antiferromagnetic"}, {"method": "PBE", "program": "our DFT code", "values": {"volume": 15.83, "a": 13.059, "c": 5.197}, "minus_measured": {"volume": 0.85, "a": 0.286, "c": 0.055}, "volume_above_measured_percent": 5.7, "magnetic_order": "antiferromagnetic", "vCPU_hours": 8.3, "longest_run": "Our DFT code, PBE single point (56 atoms, 12 k-points, spin-polarised): 6.0 min on 4 vCPUs (Intel Xeon)"}, {"method": "PBEsol", "program": "our DFT code", "values": {"volume": 14.87, "a": 12.756, "c": 5.117}, "minus_measured": {"volume": -0.11, "a": -0.017, "c": -0.025}, "volume_above_measured_percent": -0.8, "magnetic_order": "antiferromagnetic", "vCPU_hours": 13, "longest_run": "Our DFT code, PBEsol single point (56 atoms, 12 k-points, spin-polarised): 4.7 min on 4 vCPUs (Intel Xeon)"}, {"method": "PBEsol", "program": "VASP 6.6.1", "values": {"volume": 14.89, "a": 12.758, "c": 5.122}, "minus_measured": {"volume": -0.09, "a": -0.015, "c": -0.02}, "volume_above_measured_percent": -0.6, "magnetic_order": "antiferromagnetic"}, {"method": "revPBE", "program": "our DFT code", "values": {"volume": 16.43, "a": 13.251, "c": 5.241}, "minus_measured": {"volume": 1.45, "a": 0.478, "c": 0.099}, "volume_above_measured_percent": 9.7, "magnetic_order": "antiferromagnetic", "vCPU_hours": 7.6, "longest_run": "Our DFT code, revPBE single point (56 atoms, 12 k-points, spin-polarised): 4.7 min on 4 vCPUs (Intel Xeon)"}, {"method": "RPBE", "program": "our DFT code", "values": {"volume": 16.67, "a": 13.323, "c": 5.258}, "minus_measured": {"volume": 1.69, "a": 0.55, "c": 0.116}, "volume_above_measured_percent": 11.2, "magnetic_order": "antiferromagnetic", "vCPU_hours": 8.9, "longest_run": "Our DFT code, RPBE single point (56 atoms, 12 k-points, spin-polarised): 5.9 min on 4 vCPUs (Intel Xeon)"}], "GGAs with dispersion forces": [{"method": "BEEF-vdW", "program": "VASP 6.6.1", "values": {"volume": 16.13, "a": 13.141, "c": 5.232}, "minus_measured": {"volume": 1.15, "a": 0.368, "c": 0.09}, "volume_above_measured_percent": 7.7, "magnetic_order": "antiferromagnetic"}, {"method": "optB86b-vdW", "program": "VASP 6.6.1", "values": {"volume": 15.13, "a": 12.821, "c": 5.153}, "minus_measured": {"volume": 0.15, "a": 0.048, "c": 0.011}, "volume_above_measured_percent": 1.0, "magnetic_order": "antiferromagnetic"}, {"method": "optB88-vdW", "program": "VASP 6.6.1", "values": {"volume": 15.37, "a": 12.892, "c": 5.179}, "minus_measured": {"volume": 0.39, "a": 0.119, "c": 0.037}, "volume_above_measured_percent": 2.6, "magnetic_order": "antiferromagnetic"}, {"method": "PBE+D3", "program": "our DFT code", "values": {"volume": 15.21, "a": 12.845, "c": 5.161}, "minus_measured": {"volume": 0.23, "a": 0.072, "c": 0.019}, "volume_above_measured_percent": 1.5, "magnetic_order": "antiferromagnetic", "vCPU_hours": 7.7, "longest_run": "Our DFT code, PBE+D3 single point (56 atoms, 12 k-points, spin-polarised): 6.0 min on 4 vCPUs (Intel Xeon)"}, {"method": "rev-vdW-DF2", "program": "VASP 6.6.1", "values": {"volume": 15.25, "a": 12.862, "c": 5.161}, "minus_measured": {"volume": 0.27, "a": 0.089, "c": 0.019}, "volume_above_measured_percent": 1.8, "magnetic_order": "antiferromagnetic"}, {"method": "revPBE+D3", "program": "our DFT code", "values": {"volume": 15.21, "a": 12.839, "c": 5.167}, "minus_measured": {"volume": 0.23, "a": 0.066, "c": 0.025}, "volume_above_measured_percent": 1.5, "magnetic_order": "antiferromagnetic", "vCPU_hours": 7.0, "longest_run": "Our DFT code, revPBE+D3 single point (56 atoms, 12 k-points, spin-polarised): 6.0 min on 4 vCPUs (Intel Xeon)"}, {"method": "rVV10", "program": "VASP 6.6.1", "values": {"volume": 15.64, "a": 12.953, "c": 5.221}, "minus_measured": {"volume": 0.66, "a": 0.18, "c": 0.079}, "volume_above_measured_percent": 4.4, "magnetic_order": "antiferromagnetic"}, {"method": "vdW-DF-cx", "program": "VASP 6.6.1", "values": {"volume": 14.88, "a": 12.746, "c": 5.13}, "minus_measured": {"volume": -0.1, "a": -0.027, "c": -0.012}, "volume_above_measured_percent": -0.7, "magnetic_order": "antiferromagnetic"}, {"method": "vdW-DF2", "program": "VASP 6.6.1", "values": {"volume": 16.82, "a": 13.315, "c": 5.313}, "minus_measured": {"volume": 1.84, "a": 0.542, "c": 0.171}, "volume_above_measured_percent": 12.3, "magnetic_order": "antiferromagnetic"}, {"method": "vdW-DF3-opt2", "program": "VASP 6.6.1", "values": {"volume": 15.13, "a": 12.825, "c": 5.152}, "minus_measured": {"volume": 0.15, "a": 0.052, "c": 0.01}, "volume_above_measured_percent": 1.0, "magnetic_order": "antiferromagnetic"}], "meta-GGAs": [{"method": "LAK", "program": "VASP 6.6.1", "values": {"volume": 15.97, "a": 13.11, "c": 5.204}, "minus_measured": {"volume": 0.99, "a": 0.337, "c": 0.062}, "volume_above_measured_percent": 6.6, "magnetic_order": "antiferromagnetic"}, {"method": "MS2", "program": "VASP 6.6.1", "values": {"volume": 14.96, "a": 12.792, "c": 5.119}, "minus_measured": {"volume": -0.02, "a": 0.019, "c": -0.023}, "volume_above_measured_percent": -0.2, "magnetic_order": "antiferromagnetic"}, {"method": "revTPSS", "program": "VASP 6.6.1", "values": {"volume": 15.08, "a": 12.816, "c": 5.14}, "minus_measured": {"volume": 0.1, "a": 0.043, "c": -0.002}, "volume_above_measured_percent": 0.6, "magnetic_order": "antiferromagnetic"}, {"method": "r²SCAN", "program": "our DFT code", "values": {"volume": 15.21, "a": 12.886, "c": 5.128}, "minus_measured": {"volume": 0.23, "a": 0.113, "c": -0.014}, "volume_above_measured_percent": 1.5, "magnetic_order": "antiferromagnetic, undecided", "vCPU_hours": 9.4, "longest_run": "Our DFT code, r²SCAN single point with band energies (56 atoms, 40 k-points, bands at 18 k-points, spin-polarised): 3.5 min on 16 vCPUs (Intel Xeon)"}, {"method": "r²SCAN", "program": "VASP 6.6.1", "values": {"volume": 15.24, "a": 12.896, "c": 5.134}, "minus_measured": {"volume": 0.26, "a": 0.123, "c": -0.008}, "volume_above_measured_percent": 1.8, "magnetic_order": "antiferromagnetic"}, {"method": "r²SCAN+D3", "program": "our DFT code", "values": {"volume": 14.94, "a": 12.792, "c": 5.113}, "minus_measured": {"volume": -0.04, "a": 0.019, "c": -0.029}, "volume_above_measured_percent": -0.3, "magnetic_order": "antiferromagnetic, undecided", "vCPU_hours": 8.8, "longest_run": "Our DFT code, r²SCAN+D3 relaxation (56 atoms, 12 k-points, spin-polarised, 5 steps): 2.9 min on 16 vCPUs (Intel Xeon)"}, {"method": "r²SCAN+D4", "program": "our DFT code", "values": {"volume": 15.01, "a": 12.82, "c": 5.115}, "minus_measured": {"volume": 0.03, "a": 0.047, "c": -0.027}, "volume_above_measured_percent": 0.2, "magnetic_order": "antiferromagnetic, undecided", "vCPU_hours": 9.5, "longest_run": "Our DFT code, r²SCAN+D4 single point with band energies (56 atoms, 40 k-points, bands at 51 k-points, spin-polarised): 4.1 min on 16 vCPUs (Intel Xeon)"}, {"method": "r²SCAN+rVV10", "program": "our DFT code", "values": {"volume": 14.85, "a": 12.768, "c": 5.103}, "minus_measured": {"volume": -0.13, "a": -0.005, "c": -0.039}, "volume_above_measured_percent": -0.9, "magnetic_order": "antiferromagnetic, undecided", "vCPU_hours": 12, "longest_run": "Our DFT code, r²SCAN+rVV10 single point with band energies (56 atoms, 40 k-points, bands at 50 k-points, spin-polarised): 6.1 min on 16 vCPUs (Intel Xeon)"}, {"method": "SCAN", "program": "VASP 6.6.1", "values": {"volume": 15.07, "a": 12.836, "c": 5.123}, "minus_measured": {"volume": 0.09, "a": 0.063, "c": -0.019}, "volume_above_measured_percent": 0.6, "magnetic_order": "antiferromagnetic"}], "functionals with a Hubbard U": [{"method": "PBE+U", "program": "our DFT code", "values": {"volume": 16.05, "a": 13.107, "c": 5.232}, "minus_measured": {"volume": 1.07, "a": 0.334, "c": 0.09}, "volume_above_measured_percent": 7.1, "magnetic_order": "ferromagnetic, undecided", "vCPU_hours": 16, "longest_run": "Our DFT code, PBE+U single point (112 atoms, 20 k-points, spin-polarised): 5.7 min on 16 vCPUs (Intel Xeon)"}, {"method": "r²SCAN+U", "program": "our DFT code", "values": {"volume": 15.28, "a": 12.909, "c": 5.135}, "minus_measured": {"volume": 0.3, "a": 0.136, "c": -0.007}, "volume_above_measured_percent": 2.0, "magnetic_order": "antiferromagnetic", "vCPU_hours": 12, "longest_run": "Our DFT code, r²SCAN+U single point with band energies (112 atoms, 20 k-points, bands at 15 k-points, spin-polarised): 6.2 min on 16 vCPUs (AMD EPYC)"}], "hybrid functionals": [{"method": "B3LYP", "program": "our DFT code", "values": {"volume": 16.08, "a": 13.17, "c": 5.192}, "minus_measured": {"volume": 1.1, "a": 0.397, "c": 0.05}, "volume_above_measured_percent": 7.3, "magnetic_order": "antiferromagnetic, undecided", "vCPU_hours": 46, "longest_run": "Our DFT code, B3LYP single point (56 atoms, 4 k-points, spin-polarised): 16 min on 32 vCPUs (Intel Xeon)"}, {"method": "HSE06", "program": "our DFT code", "values": {"volume": 15.28, "a": 12.932, "c": 5.116}, "minus_measured": {"volume": 0.3, "a": 0.159, "c": -0.026}, "volume_above_measured_percent": 2.0, "magnetic_order": "antiferromagnetic, undecided", "vCPU_hours": 37, "longest_run": "Our DFT code, HSE06 single point (56 atoms, 4 k-points, spin-polarised): 14 min on 32 vCPUs (Intel Xeon)"}, {"method": "HSE06+D3", "program": "our DFT code", "values": {"volume": 14.58, "a": 12.686, "c": 5.072}, "minus_measured": {"volume": -0.4, "a": -0.087, "c": -0.07}, "volume_above_measured_percent": -2.7, "magnetic_order": "antiferromagnetic, undecided", "vCPU_hours": 33, "longest_run": "Our DFT code, HSE06+D3 single point (56 atoms, 4 k-points, spin-polarised): 9.3 min on 32 vCPUs (AMD EPYC)"}, {"method": "HSEsol", "program": "our DFT code", "values": {"volume": 14.66, "a": 12.735, "c": 5.063}, "minus_measured": {"volume": -0.32, "a": -0.038, "c": -0.079}, "volume_above_measured_percent": -2.1, "magnetic_order": "antiferromagnetic, undecided", "vCPU_hours": 96, "longest_run": "Our DFT code, HSEsol relaxation (56 atoms, 4 k-points, spin-polarised, 8 steps): 67 min on 32 vCPUs (Intel Xeon)"}, {"method": "PBE0", "program": "our DFT code", "values": {"volume": 15.25, "a": 12.923, "c": 5.114}, "minus_measured": {"volume": 0.27, "a": 0.15, "c": -0.028}, "volume_above_measured_percent": 1.8, "magnetic_order": "antiferromagnetic, undecided", "vCPU_hours": 39, "longest_run": "Our DFT code, PBE0 single point (56 atoms, 4 k-points, spin-polarised): 14 min on 32 vCPUs (Intel Xeon)"}, {"method": "r²SCAN0", "program": "our DFT code", "values": {"volume": 14.94, "a": 12.835, "c": 5.079}, "minus_measured": {"volume": -0.04, "a": 0.062, "c": -0.063}, "volume_above_measured_percent": -0.3, "magnetic_order": "antiferromagnetic, undecided", "vCPU_hours": 43, "longest_run": "Our DFT code, r²SCAN0 single point (56 atoms, 4 k-points, spin-polarised): 15 min on 32 vCPUs (Intel Xeon)"}, {"method": "r²SCANh", "program": "our DFT code", "values": {"volume": 15.1, "a": 12.867, "c": 5.107}, "minus_measured": {"volume": 0.12, "a": 0.094, "c": -0.035}, "volume_above_measured_percent": 0.8, "magnetic_order": "antiferromagnetic, undecided", "vCPU_hours": 33, "longest_run": "Our DFT code, r²SCANh single point (56 atoms, 4 k-points, spin-polarised): 12 min on 32 vCPUs (Intel Xeon)"}]}, "without_a_value": [{"methods": ["r²SCAN in ABINIT"], "why": "It gave no result. Our own script stopped ABINIT's run of band energies, because its log had been silent for 30 minutes. But ABINIT logs only the first k-point of such a run, so it was probably still working. That is listed as an error, though the stop was ours."}, {"methods": ["r²SCAN-L in VASP"], "why": "Our set-up doesn't run it."}, {"methods": ["OFR2 in VASP"], "why": "Our set-up doesn't run it."}]}